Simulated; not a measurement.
{"formula": "FeCr2S4", "space_group": "Fd-3m", "property": "magnetic order and moments", "units": {"net spin moment": "μB per formula unit", "spin moment of Cr": "μB", "spin moment of Fe": "μB"}, "notes": ["A real order can be non-collinear, or repeat over a longer distance than any of the few arrangements that are calculated.", "A measured moment includes the orbital part, which a calculation without spin–orbit coupling leaves out.", "An ordered moment that is measured by neutrons includes the orbital part, and in an antiferromagnet is lowered by zero-point fluctuations of the spins, while a calculated one is the spin within a sphere.", "An atom's calculated moment is the spin within a sphere whose radius is about 0.4 of its shortest bond. That isn't what is measured: in an ionic crystal it leaves out part of the ion's spin, a tenth in one test. So no difference from a measured moment is worked out.", "The measured volume is a single paper's, mostly at room temperature, and other papers' can differ from it by 1 or 2%.", "A hybrid's magnetic order is among a few collinear orders from r²SCAN's search.", "A ground state's net spin moment is of the spins alone.", "A ground state's spin moment of Cr is of the spin within an atomic sphere.", "A ground state's spin moment of Fe is of the spin within an atomic sphere.", "A ground state's magnetic order is among collinear orders.", "Where a quantity has two measured values, the differences are from the first that is of the same thing as the calculation.", "The starting structure is a measured one from the Crystallography Open Database, with 14 atoms in the primitive cell.", "The ground states with a U are in PBE+U (U = 3.5 eV on Fe and 2.8 eV on Cr).", "Each ground state has the lowest of a few collinear magnetic orders, which needn't be the real crystal's.", "A method without structure_from relaxed the crystal itself. Its time sums all of its runs on this crystal, with any search of magnetic orders. A method with structure_from starts from that ground state, whose runs its time leaves out, and so does one with relaxed_again_from, which then relaxes the crystal by its own method. Runs on elements and free atoms, which many crystals share, are mostly left out too. Machines differ, so like runs' times can differ severalfold. K-points are counted before symmetry."], "notes_on_several_methods": [{"methods": ["LDA", "AM05", "BLYP", "PBE", "PBEsol", "revPBE", "RPBE", "BEEF-vdW", "optB86b-vdW", "optB88-vdW", "PBE+D3", "rev-vdW-DF2", "revPBE+D3", "rVV10", "vdW-DF-cx", "vdW-DF2", "vdW-DF3-opt2", "OFR2", "revTPSS", "r²SCAN", "r²SCAN+D3", "r²SCAN+D4", "r²SCAN+rVV10"], "note": "The ground state's runs didn't search the filling of the open d or f shell, so a state of lower energy, perhaps with a gap, may have been missed."}], "caution": "Some of these results are doubtful; see the notes after them.", "measured": [{"quantity": "magnetic order", "value": "ferrimagnetic", "conditions": "with the Fe and Cr moments antiparallel, at 4 K, by neutron diffraction, on a powder", "source": "Bertinshaw et al., arXiv:1309.2140, 2013"}, {"quantity": "net moment", "value": 1.88, "conditions": "at 4.2 K, by magnetometry, on a single crystal", "source": "Tsurkan et al., arXiv:cond-mat/0407026, 2004"}, {"quantity": "ordered moment of Cr", "value": 2.64, "conditions": "at 4 K, by neutron diffraction, on a powder", "source": "Bertinshaw et al., arXiv:1309.2140, 2013"}, {"quantity": "ordered moment of Cr", "value": 2.9, "conditions": "at 4.2 K, by neutron diffraction, on a powder", "source": "quoted by Tsurkan et al., Physical Review B, 2010"}, {"quantity": "ordered moment of Fe", "value": 3.69, "conditions": "at 4 K, by neutron diffraction, on a powder", "source": "Bertinshaw et al., arXiv:1309.2140, 2013"}, {"quantity": "ordered moment of Fe", "value": 4.2, "conditions": "at 4.2 K, by neutron diffraction, on a powder", "source": "quoted by Tsurkan et al., Physical Review B, 2010"}], "calculated": {"the local density approximation": [{"method": "LDA", "program": "our DFT code", "qualified_as": {"magnetic order": "its energy against the other sort of order wasn't established"}, "values": {"magnetic order": "ferrimagnetic", "net spin moment": 2.07, "spin moment of Cr": 2.14, "spin moment of Fe": 2.18}, "minus_measured": {"net spin moment": 0.19}, "volume_above_measured_percent": -14.0, "vCPU_hours": 1.1, "longest_run": "Our DFT code, LDA relaxation (14 atoms, 6×6×6 k-mesh, spin-polarised, 8 steps): 70 s on 16 vCPUs (AMD EPYC)"}], "GGAs": [{"method": "AM05", "program": "VASP 6.6.1", "qualified_as": {"magnetic order": "its energy against the other sort of order wasn't established"}, "values": {"magnetic order": "ferrimagnetic", "net spin moment": 2.02, "spin moment of Cr": 2.41, "spin moment of Fe": 2.69}, "minus_measured": {"net spin moment": 0.14}, "volume_above_measured_percent": -8.5}, {"method": "BLYP", "program": "our DFT code", "values": {"magnetic order": "ferrimagnetic", "net spin moment": 2.0, "spin moment of Cr": 2.62, "spin moment of Fe": 3.04}, "minus_measured": {"net spin moment": 0.12}, "volume_above_measured_percent": 3.2, "vCPU_hours": 0.59, "longest_run": "Our DFT code, BLYP single point (14 atoms, 4×4×4 k-mesh, spin-polarised, light settings): 41 s on 4 vCPUs (AMD EPYC)"}, {"method": "PBE", "program": "our DFT code", "values": {"magnetic order": "ferrimagnetic", "net spin moment": 2.0, "spin moment of Cr": 2.54, "spin moment of Fe": 2.93}, "minus_measured": {"net spin moment": 0.12}, "volume_above_measured_percent": -3.0, "vCPU_hours": 0.58, "longest_run": "Our DFT code, PBE single point (14 atoms, 4×4×4 k-mesh, spin-polarised, light settings): 36 s on 4 vCPUs (AMD EPYC)"}, {"method": "PBEsol", "program": "our DFT code", "values": {"magnetic order": "ferrimagnetic", "net spin moment": 2.03, "spin moment of Cr": 2.39, "spin moment of Fe": 2.67}, "minus_measured": {"net spin moment": 0.15}, "volume_above_measured_percent": -8.8, "vCPU_hours": 0.74, "longest_run": "Our DFT code, PBEsol single point (14 atoms, 6×6×6 k-mesh, spin-polarised, light settings): 20 s on 4 vCPUs (AMD EPYC)"}, {"method": "revPBE", "program": "our DFT code", "values": {"magnetic order": "ferrimagnetic", "net spin moment": 2.0, "spin moment of Cr": 2.62, "spin moment of Fe": 3.04}, "minus_measured": {"net spin moment": 0.12}, "volume_above_measured_percent": 0.0, "vCPU_hours": 0.69, "longest_run": "Our DFT code, revPBE single point with band energies (14 atoms, 7×7×7 k-mesh, bands at 45 k-points, spin-polarised): 39 s on 16 vCPUs (Intel Xeon)"}, {"method": "RPBE", "program": "our DFT code", "values": {"magnetic order": "ferrimagnetic", "net spin moment": 2.0, "spin moment of Cr": 2.65, "spin moment of Fe": 3.08}, "minus_measured": {"net spin moment": 0.12}, "volume_above_measured_percent": 1.1, "vCPU_hours": 0.57, "longest_run": "Our DFT code, RPBE single point (14 atoms, 4×4×4 k-mesh, spin-polarised, light settings): 36 s on 4 vCPUs (AMD EPYC)"}], "GGAs with dispersion forces": [{"method": "BEEF-vdW", "program": "VASP 6.6.1", "values": {"magnetic order": "ferrimagnetic", "net spin moment": 2.0, "spin moment of Cr": 2.69, "spin moment of Fe": 3.1}, "minus_measured": {"net spin moment": 0.12}, "volume_above_measured_percent": 0.1}, {"method": "optB86b-vdW", "program": "VASP 6.6.1", "values": {"magnetic order": "ferrimagnetic", "net spin moment": 2.01, "spin moment of Cr": 2.52, "spin moment of Fe": 2.86}, "minus_measured": {"net spin moment": 0.13}, "volume_above_measured_percent": -5.1}, {"method": "optB88-vdW", "program": "VASP 6.6.1", "values": {"magnetic order": "ferrimagnetic", "net spin moment": 2.0, "spin moment of Cr": 2.55, "spin moment of Fe": 2.91}, "minus_measured": {"net spin moment": 0.12}, "volume_above_measured_percent": -3.0}, {"method": "PBE+D3", "program": "our DFT code", "caution": "Some of these results are doubtful; see the notes after them.", "values": {"magnetic order": "ferrimagnetic", "net spin moment": 2.0, "spin moment of Cr": 2.55, "spin moment of Fe": 2.9}, "minus_measured": {"net spin moment": 0.12}, "volume_above_measured_percent": -3.0, "vCPU_hours": 0.99, "longest_run": "Our DFT code, PBE+D3 relaxation (14 atoms, 196 k-points, spin-polarised, 8 steps): 88 s on 16 vCPUs (Intel Xeon)"}, {"method": "rev-vdW-DF2", "program": "VASP 6.6.1", "values": {"magnetic order": "ferrimagnetic", "net spin moment": 2.01, "spin moment of Cr": 2.51, "spin moment of Fe": 2.84}, "minus_measured": {"net spin moment": 0.13}, "volume_above_measured_percent": -5.0}, {"method": "revPBE+D3", "program": "our DFT code", "caution": "Some of these results are doubtful; see the notes after them.", "values": {"magnetic order": "ferrimagnetic", "net spin moment": 2.0, "spin moment of Cr": 2.58, "spin moment of Fe": 2.91}, "minus_measured": {"net spin moment": 0.12}, "volume_above_measured_percent": -3.1, "vCPU_hours": 1.1, "longest_run": "Our DFT code, revPBE+D3 relaxation (14 atoms, 196 k-points, spin-polarised, 8 steps): 66 s on 16 vCPUs (AMD EPYC)"}, {"method": "rVV10", "program": "VASP 6.6.1", "values": {"magnetic order": "ferrimagnetic", "net spin moment": 2.0, "spin moment of Cr": 2.52, "spin moment of Fe": 2.89}, "minus_measured": {"net spin moment": 0.12}, "volume_above_measured_percent": -1.5}, {"method": "vdW-DF-cx", "program": "VASP 6.6.1", "values": {"magnetic order": "ferrimagnetic", "net spin moment": 2.01, "spin moment of Cr": 2.49, "spin moment of Fe": 2.8}, "minus_measured": {"net spin moment": 0.13}, "volume_above_measured_percent": -6.7}, {"method": "vdW-DF2", "program": "VASP 6.6.1", "values": {"magnetic order": "ferrimagnetic", "net spin moment": 2.0, "spin moment of Cr": 2.65, "spin moment of Fe": 3.06}, "minus_measured": {"net spin moment": 0.12}, "volume_above_measured_percent": 5.7}, {"method": "vdW-DF3-opt2", "program": "VASP 6.6.1", "values": {"magnetic order": "ferrimagnetic", "net spin moment": 2.01, "spin moment of Cr": 2.49, "spin moment of Fe": 2.81}, "minus_measured": {"net spin moment": 0.13}, "volume_above_measured_percent": -5.8}], "meta-GGAs": [{"method": "LAK", "program": "VASP 6.6.1", "qualified_as": {"net spin moment": "in its own antiferromagnetic order"}, "values": {"magnetic order": "antiferromagnetic", "net spin moment": 0.0, "spin moment of Cr": 2.82, "spin moment of Fe": 3.41}, "minus_measured": {"net spin moment": -1.88}, "volume_above_measured_percent": 4.4}, {"method": "MS2", "program": "VASP 6.6.1", "qualified_as": {"net spin moment": "in its own antiferromagnetic order"}, "values": {"magnetic order": "antiferromagnetic", "net spin moment": 0.0, "spin moment of Cr": 2.61, "spin moment of Fe": 3.18}, "minus_measured": {"net spin moment": -1.88}, "volume_above_measured_percent": -0.5}, {"method": "OFR2", "program": "VASP 6.6.1", "values": {"magnetic order": "ferrimagnetic", "net spin moment": 2.0, "spin moment of Cr": 2.54, "spin moment of Fe": 2.98}, "minus_measured": {"net spin moment": 0.12}, "volume_above_measured_percent": -4.8}, {"method": "revTPSS", "program": "VASP 6.6.1", "values": {"magnetic order": "ferrimagnetic", "net spin moment": 2.0, "spin moment of Cr": 2.56, "spin moment of Fe": 3.01}, "minus_measured": {"net spin moment": 0.12}, "volume_above_measured_percent": -3.5}], "functionals with a Hubbard U": [{"method": "PBE+U", "program": "our DFT code", "qualified_as": {"magnetic order": "undecided"}, "values": {"magnetic order": "ferromagnetic", "net spin moment": 10.0, "spin moment of Cr": 2.99, "spin moment of Fe": 3.41}, "minus_measured": {"net spin moment": 8.12}, "volume_above_measured_percent": 5.4, "vCPU_hours": 1.1, "longest_run": "Our DFT code, PBE+U search for the lowest filling of the orbitals (14 atoms, 16 k-points, spin-polarised, light settings): 84 s on 4 vCPUs (AMD EPYC)"}], "hybrid functionals": [{"method": "B3LYP", "program": "our DFT code", "values": {"magnetic order": "ferrimagnetic", "net spin moment": 2.0, "spin moment of Cr": 2.8, "spin moment of Fe": 3.42}, "minus_measured": {"net spin moment": 0.12}, "volume_above_measured_percent": 5.3, "vCPU_hours": 23, "longest_run": "Our DFT code, B3LYP relaxation (14 atoms, 4×4×4 k-mesh, spin-polarised, 5 steps): 15 min on 16 vCPUs (AMD EPYC)"}, {"method": "HSE06", "program": "our DFT code", "values": {"magnetic order": "ferrimagnetic", "net spin moment": 2.0, "spin moment of Cr": 2.8, "spin moment of Fe": 3.45}, "minus_measured": {"net spin moment": 0.12}, "volume_above_measured_percent": 1.4, "vCPU_hours": 25, "longest_run": "Our DFT code, HSE06 relaxation (14 atoms, 4×4×4 k-mesh, spin-polarised, 5 steps): 18 min on 16 vCPUs (Intel Xeon)"}, {"method": "HSE06+D3", "program": "our DFT code", "caution": "Some of these results are doubtful; see the notes after them.", "values": {"magnetic order": "ferrimagnetic", "net spin moment": 2.0, "spin moment of Cr": 2.78, "spin moment of Fe": 3.41}, "minus_measured": {"net spin moment": 0.12}, "volume_above_measured_percent": -1.0, "vCPU_hours": 25, "longest_run": "Our DFT code, HSE06+D3 relaxation (14 atoms, 4×4×4 k-mesh, spin-polarised, 11 steps): 24 min on 16 vCPUs (AMD EPYC)"}, {"method": "HSEsol", "program": "our DFT code", "values": {"magnetic order": "ferrimagnetic", "net spin moment": 2.0, "spin moment of Cr": 2.76, "spin moment of Fe": 3.4}, "minus_measured": {"net spin moment": 0.12}, "volume_above_measured_percent": -2.0, "vCPU_hours": 23, "longest_run": "Our DFT code, HSEsol single point (14 atoms, 4×4×4 k-mesh, spin-polarised): 17 min on 16 vCPUs (AMD EPYC)"}, {"method": "PBE0", "program": "our DFT code", "values": {"magnetic order": "ferrimagnetic", "net spin moment": 2.0, "spin moment of Cr": 2.79, "spin moment of Fe": 3.45}, "minus_measured": {"net spin moment": 0.12}, "volume_above_measured_percent": 1.3, "vCPU_hours": 19, "longest_run": "Our DFT code, PBE0 relaxation (14 atoms, 4×4×4 k-mesh, spin-polarised, 5 steps): 12 min on 16 vCPUs (AMD EPYC)"}, {"method": "r²SCAN0", "program": "our DFT code", "values": {"magnetic order": "ferrimagnetic", "net spin moment": 2.0, "spin moment of Cr": 2.83, "spin moment of Fe": 3.51}, "minus_measured": {"net spin moment": 0.12}, "volume_above_measured_percent": 1.8, "vCPU_hours": 18, "longest_run": "Our DFT code, r²SCAN0 relaxation (14 atoms, 4×4×4 k-mesh, spin-polarised, 5 steps): 13 min on 16 vCPUs (AMD EPYC)"}, {"method": "r²SCANh", "program": "our DFT code", "values": {"magnetic order": "ferrimagnetic", "net spin moment": 2.0, "spin moment of Cr": 2.77, "spin moment of Fe": 3.39}, "minus_measured": {"net spin moment": 0.12}, "volume_above_measured_percent": 0.5, "vCPU_hours": 19, "longest_run": "Our DFT code, r²SCANh relaxation (14 atoms, 4×4×4 k-mesh, spin-polarised, 4 steps): 18 min on 16 vCPUs (Intel Xeon)"}]}, "without_a_value": [{"methods": ["SCAN in VASP"], "why": "Our set-up doesn't run it."}], "notes_on_the_results": {"notes_on_several_methods": [{"methods": ["PBE+D3", "revPBE+D3", "r²SCAN+D3", "HSE06+D3"], "note": "D3's coefficients change steeply with this crystal's size, which may have given it a false cell, energy, modulus or magnetic order."}]}}